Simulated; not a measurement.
{"formula": "La2ZrS5", "space_group": "Pnma", "property": "cell", "units": {"volume": "Å³ per atom", "a": "Å", "b": "Å", "c": "Å"}, "notes": ["The measured volume is a single paper's, mostly at room temperature, and other papers' can differ from it by 1 or 2%.", "A calculated cell leaves out zero-point and thermal expansion, unless its method names them.", "The starting structure is a measured one from the Crystallography Open Database, with 32 atoms in the primitive cell.", "A method without structure_from relaxed the crystal itself. Its time sums all of its runs on this crystal, with any search of magnetic orders. A method with structure_from starts from that ground state, whose runs its time leaves out, and so does one with relaxed_again_from, which then relaxes the crystal by its own method. Runs on elements and free atoms, which many crystals share, are mostly left out too. Machines differ, so like runs' times can differ severalfold. K-points are counted before symmetry."], "measured": [{"quantity": "volume", "value": 21.71, "conditions": "at 100 K", "source": "Raw and Ibers, Acta Crystallographica E, 2011; COD 2232987"}, {"quantity": "a", "value": 11.478, "conditions": "at 100 K", "source": "Raw and Ibers, Acta Crystallographica E, 2011; COD 2232987"}, {"quantity": "b", "value": 8.201, "conditions": "at 100 K", "source": "Raw and Ibers, Acta Crystallographica E, 2011; COD 2232987"}, {"quantity": "c", "value": 7.38, "conditions": "at 100 K", "source": "Raw and Ibers, Acta Crystallographica E, 2011; COD 2232987"}], "calculated": {"the local density approximation": [{"method": "LDA", "program": "our DFT code", "values": {"volume": 20.63, "a": 11.192, "b": 8.145, "c": 7.243}, "minus_measured": {"volume": -1.08, "a": -0.286, "b": -0.056, "c": -0.137}, "volume_above_measured_percent": -5.0, "vCPU_hours": 0.54, "longest_run": "Our DFT code, LDA single point with band energies (32 atoms, 36 k-points, bands at 72 k-points): 54 s on 16 vCPUs (Intel Xeon)"}], "GGAs": [{"method": "BLYP", "program": "our DFT code", "values": {"volume": 23.72, "a": 12.032, "b": 8.257, "c": 7.641}, "minus_measured": {"volume": 2.01, "a": 0.554, "b": 0.056, "c": 0.261}, "volume_above_measured_percent": 9.3, "vCPU_hours": 0.33, "longest_run": "Our DFT code, BLYP single point (32 atoms, 18 k-points, spin-polarised): 35 s on 4 vCPUs (Intel Xeon)"}, {"method": "PBE", "program": "VASP 6.6.1", "values": {"volume": 22.17, "a": 11.587, "b": 8.224, "c": 7.444}, "minus_measured": {"volume": 0.46, "a": 0.109, "b": 0.023, "c": 0.064}, "volume_above_measured_percent": 2.1}, {"method": "PBE", "program": "our DFT code", "values": {"volume": 22.16, "a": 11.581, "b": 8.227, "c": 7.441}, "minus_measured": {"volume": 0.45, "a": 0.103, "b": 0.026, "c": 0.061}, "volume_above_measured_percent": 2.1, "vCPU_hours": 0.42, "longest_run": "Our DFT code, PBE single point (32 atoms, 18 k-points, spin-polarised): 58 s on 4 vCPUs (AMD EPYC)"}, {"method": "PBEsol", "program": "our DFT code", "values": {"volume": 21.11, "a": 11.299, "b": 8.186, "c": 7.303}, "minus_measured": {"volume": -0.6, "a": -0.179, "b": -0.015, "c": -0.077}, "volume_above_measured_percent": -2.8, "vCPU_hours": 0.51, "longest_run": "Our DFT code, PBEsol single point (32 atoms, 18 k-points, spin-polarised): 54 s on 4 vCPUs (AMD EPYC)"}, {"method": "PBEsol", "program": "VASP 6.6.1", "values": {"volume": 21.1, "a": 11.29, "b": 8.19, "c": 7.303}, "minus_measured": {"volume": -0.61, "a": -0.188, "b": -0.011, "c": -0.077}, "volume_above_measured_percent": -2.8}, {"method": "revPBE", "program": "our DFT code", "values": {"volume": 22.7, "a": 11.745, "b": 8.231, "c": 7.516}, "minus_measured": {"volume": 0.99, "a": 0.267, "b": 0.03, "c": 0.136}, "volume_above_measured_percent": 4.6, "vCPU_hours": 0.57, "longest_run": "Our DFT code, revPBE single point (32 atoms, 18 k-points, spin-polarised): 57 s on 4 vCPUs (AMD EPYC)"}, {"method": "RPBE", "program": "our DFT code", "values": {"volume": 22.92, "a": 11.806, "b": 8.235, "c": 7.545}, "minus_measured": {"volume": 1.21, "a": 0.328, "b": 0.034, "c": 0.165}, "volume_above_measured_percent": 5.6, "vCPU_hours": 0.33, "longest_run": "Our DFT code, RPBE single point (32 atoms, 18 k-points, spin-polarised): 57 s on 4 vCPUs (AMD EPYC)"}], "GGAs with dispersion forces": [{"method": "BEEF-vdW", "program": "VASP 6.6.1", "values": {"volume": 22.39, "a": 11.632, "b": 8.239, "c": 7.477}, "minus_measured": {"volume": 0.68, "a": 0.154, "b": 0.038, "c": 0.097}, "volume_above_measured_percent": 3.2}, {"method": "optB86b-vdW", "program": "VASP 6.6.1", "values": {"volume": 21.6, "a": 11.399, "b": 8.231, "c": 7.367}, "minus_measured": {"volume": -0.11, "a": -0.079, "b": 0.03, "c": -0.013}, "volume_above_measured_percent": -0.5}, {"method": "optB88-vdW", "program": "VASP 6.6.1", "values": {"volume": 22.04, "a": 11.521, "b": 8.248, "c": 7.423}, "minus_measured": {"volume": 0.33, "a": 0.043, "b": 0.047, "c": 0.043}, "volume_above_measured_percent": 1.5}, {"method": "PBE+D3", "program": "our DFT code", "values": {"volume": 21.27, "a": 11.339, "b": 8.196, "c": 7.326}, "minus_measured": {"volume": -0.44, "a": -0.139, "b": -0.005, "c": -0.054}, "volume_above_measured_percent": -2.0, "vCPU_hours": 0.31, "longest_run": "Our DFT code, PBE+D3 single point (32 atoms, 18 k-points, spin-polarised): 58 s on 4 vCPUs (AMD EPYC)"}, {"method": "rev-vdW-DF2", "program": "VASP 6.6.1", "values": {"volume": 21.65, "a": 11.413, "b": 8.233, "c": 7.374}, "minus_measured": {"volume": -0.06, "a": -0.065, "b": 0.032, "c": -0.006}, "volume_above_measured_percent": -0.3}, {"method": "revPBE+D3", "program": "our DFT code", "values": {"volume": 20.95, "a": 11.255, "b": 8.177, "c": 7.286}, "minus_measured": {"volume": -0.76, "a": -0.223, "b": -0.024, "c": -0.094}, "volume_above_measured_percent": -3.5, "vCPU_hours": 0.69, "longest_run": "Our DFT code, revPBE+D3 single point with band energies (32 atoms, 18 k-points, bands at 60 k-points): 1.8 min on 16 vCPUs (Intel Xeon)"}, {"method": "rVV10", "program": "VASP 6.6.1", "values": {"volume": 22.58, "a": 11.652, "b": 8.277, "c": 7.493}, "minus_measured": {"volume": 0.87, "a": 0.174, "b": 0.076, "c": 0.113}, "volume_above_measured_percent": 4.0}, {"method": "vdW-DF-cx", "program": "VASP 6.6.1", "values": {"volume": 21.27, "a": 11.312, "b": 8.215, "c": 7.323}, "minus_measured": {"volume": -0.44, "a": -0.166, "b": 0.014, "c": -0.057}, "volume_above_measured_percent": -2.0}, {"method": "vdW-DF2", "program": "VASP 6.6.1", "values": {"volume": 24.03, "a": 12.025, "b": 8.331, "c": 7.677}, "minus_measured": {"volume": 2.32, "a": 0.547, "b": 0.13, "c": 0.297}, "volume_above_measured_percent": 10.7}, {"method": "vdW-DF3-opt2", "program": "VASP 6.6.1", "values": {"volume": 21.53, "a": 11.381, "b": 8.227, "c": 7.357}, "minus_measured": {"volume": -0.18, "a": -0.097, "b": 0.026, "c": -0.023}, "volume_above_measured_percent": -0.8}], "meta-GGAs": [{"method": "LAK", "program": "VASP 6.6.1", "values": {"volume": 23.16, "a": 11.872, "b": 8.243, "c": 7.574}, "minus_measured": {"volume": 1.45, "a": 0.394, "b": 0.042, "c": 0.194}, "volume_above_measured_percent": 6.7}, {"method": "MS2", "program": "VASP 6.6.1", "values": {"volume": 21.83, "a": 11.48, "b": 8.227, "c": 7.397}, "minus_measured": {"volume": 0.12, "a": 0.002, "b": 0.026, "c": 0.017}, "volume_above_measured_percent": 0.6}, {"method": "revTPSS", "program": "VASP 6.6.1", "values": {"volume": 21.78, "a": 11.404, "b": 8.27, "c": 7.389}, "minus_measured": {"volume": 0.07, "a": -0.074, "b": 0.069, "c": 0.009}, "volume_above_measured_percent": 0.3}, {"method": "r²SCAN", "program": "our DFT code", "values": {"volume": 22.19, "a": 11.599, "b": 8.224, "c": 7.445}, "minus_measured": {"volume": 0.48, "a": 0.121, "b": 0.023, "c": 0.065}, "volume_above_measured_percent": 2.2, "vCPU_hours": 0.47, "longest_run": "Our DFT code, r²SCAN single point with band energies (32 atoms, 18 k-points, bands at 60 k-points): 37 s on 16 vCPUs (AMD EPYC)"}, {"method": "r²SCAN", "program": "VASP 6.6.1", "values": {"volume": 22.17, "a": 11.592, "b": 8.222, "c": 7.444}, "minus_measured": {"volume": 0.46, "a": 0.114, "b": 0.021, "c": 0.064}, "volume_above_measured_percent": 2.1}, {"method": "r²SCAN", "program": "ABINIT 10.8.3", "values": {"volume": 22.25, "a": 11.608, "b": 8.232, "c": 7.449}, "minus_measured": {"volume": 0.54, "a": 0.13, "b": 0.031, "c": 0.069}, "volume_above_measured_percent": 2.5}, {"method": "r²SCAN+D3", "program": "our DFT code", "values": {"volume": 21.79, "a": 11.487, "b": 8.213, "c": 7.391}, "minus_measured": {"volume": 0.08, "a": 0.009, "b": 0.012, "c": 0.011}, "volume_above_measured_percent": 0.4, "vCPU_hours": 0.59, "longest_run": "Our DFT code, r²SCAN+D3 single point (32 atoms, 18 k-points, spin-polarised): 65 s on 16 vCPUs (Intel Xeon)"}, {"method": "r²SCAN+D4", "program": "our DFT code", "values": {"volume": 21.95, "a": 11.534, "b": 8.216, "c": 7.413}, "minus_measured": {"volume": 0.24, "a": 0.056, "b": 0.015, "c": 0.033}, "volume_above_measured_percent": 1.1, "vCPU_hours": 0.68, "longest_run": "Our DFT code, r²SCAN+D4 single point (32 atoms, 18 k-points, spin-polarised): 48 s on 16 vCPUs (Intel Xeon)"}, {"method": "r²SCAN+rVV10", "program": "our DFT code", "values": {"volume": 21.88, "a": 11.498, "b": 8.225, "c": 7.402}, "minus_measured": {"volume": 0.17, "a": 0.02, "b": 0.024, "c": 0.022}, "volume_above_measured_percent": 0.8, "vCPU_hours": 1.0, "longest_run": "Our DFT code, r²SCAN+rVV10 relaxation (32 atoms, 18 k-points, 6 steps): 73 s on 16 vCPUs (Intel Xeon)"}, {"method": "SCAN", "program": "VASP 6.6.1", "values": {"volume": 22.13, "a": 11.582, "b": 8.218, "c": 7.439}, "minus_measured": {"volume": 0.42, "a": 0.104, "b": 0.017, "c": 0.059}, "volume_above_measured_percent": 1.9}], "hybrid functionals": [{"method": "B3LYP", "program": "our DFT code", "values": {"volume": 23.23, "a": 11.944, "b": 8.21, "c": 7.581}, "minus_measured": {"volume": 1.52, "a": 0.466, "b": 0.009, "c": 0.201}, "volume_above_measured_percent": 7.0, "vCPU_hours": 1.4, "longest_run": "Our DFT code, B3LYP relaxation (32 atoms, 8 k-points, 6 steps): 54 s on 32 vCPUs (AMD EPYC)"}, {"method": "HSE06", "program": "our DFT code", "values": {"volume": 21.92, "a": 11.558, "b": 8.189, "c": 7.411}, "minus_measured": {"volume": 0.21, "a": 0.08, "b": -0.012, "c": 0.031}, "volume_above_measured_percent": 1.0, "vCPU_hours": 1.4, "longest_run": "Our DFT code, r²SCAN single point with band energies (32 atoms, 18 k-points, bands at 60 k-points): 58 s on 16 vCPUs (AMD EPYC)"}, {"method": "HSE06", "program": "VASP 6.6.1", "values": {"volume": 21.92, "a": 11.562, "b": 8.178, "c": 7.417}, "minus_measured": {"volume": 0.21, "a": 0.084, "b": -0.023, "c": 0.037}, "volume_above_measured_percent": 1.0}, {"method": "HSE06+D3", "program": "our DFT code", "values": {"volume": 20.82, "a": 11.248, "b": 8.153, "c": 7.266}, "minus_measured": {"volume": -0.89, "a": -0.23, "b": -0.048, "c": -0.114}, "volume_above_measured_percent": -4.1, "vCPU_hours": 2.3, "longest_run": "Our DFT code, HSE06+D3 relaxation (32 atoms, 8 k-points, 6 steps): 2.7 min on 16 vCPUs (Intel Xeon)"}, {"method": "HSEsol", "program": "our DFT code", "values": {"volume": 21.25, "a": 11.366, "b": 8.17, "c": 7.323}, "minus_measured": {"volume": -0.46, "a": -0.112, "b": -0.031, "c": -0.057}, "volume_above_measured_percent": -2.1, "vCPU_hours": 4.6, "longest_run": "Our DFT code, HSEsol relaxation (32 atoms, 8 k-points, 7 steps): 4.9 min on 32 vCPUs (AMD EPYC)"}, {"method": "PBE0", "program": "our DFT code", "values": {"volume": 21.92, "a": 11.551, "b": 8.193, "c": 7.412}, "minus_measured": {"volume": 0.21, "a": 0.073, "b": -0.008, "c": 0.032}, "volume_above_measured_percent": 1.0, "vCPU_hours": 1.2, "longest_run": "Our DFT code, PBE0 relaxation (32 atoms, 8 k-points, 6 steps): 50 s on 32 vCPUs (AMD EPYC)"}, {"method": "r²SCAN0", "program": "our DFT code", "values": {"volume": 22.06, "a": 11.587, "b": 8.2, "c": 7.429}, "minus_measured": {"volume": 0.35, "a": 0.109, "b": -0.001, "c": 0.049}, "volume_above_measured_percent": 1.6, "vCPU_hours": 1.5, "longest_run": "Our DFT code, r²SCAN0 relaxation (32 atoms, 8 k-points, 5 steps): 65 s on 32 vCPUs (AMD EPYC)"}, {"method": "r²SCANh", "program": "our DFT code", "values": {"volume": 22.14, "a": 11.594, "b": 8.213, "c": 7.44}, "minus_measured": {"volume": 0.43, "a": 0.116, "b": 0.012, "c": 0.06}, "volume_above_measured_percent": 2.0, "vCPU_hours": 2.0, "longest_run": "Our DFT code, r²SCAN single point with band energies (32 atoms, 18 k-points, bands at 60 k-points): 92 s on 16 vCPUs (Intel Xeon)"}]}, "without_a_value": [{"methods": ["AM05 in VASP"], "why": "It gave no result. The electrons did not reach self-consistency."}, {"methods": ["r²SCAN-L in VASP"], "why": "Our set-up doesn't run it."}, {"methods": ["OFR2 in VASP"], "why": "Our set-up doesn't run it."}]}